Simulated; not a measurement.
{"formula": "Pd2Si", "space_group": "P-62m", "property": "cell", "units": {"volume": "Å³ per atom", "a": "Å", "c": "Å"}, "notes": ["The measured volume is a single paper's, mostly at room temperature, and other papers' can differ from it by 1 or 2%.", "A calculated cell leaves out zero-point and thermal expansion, unless its method names them.", "The starting structure is a measured one from the Crystallography Open Database, with 9 atoms in the primitive cell.", "Each ground state has the lowest of a few collinear magnetic orders, which needn't be the real crystal's.", "A method without structure_from relaxed the crystal itself. Its time sums all of its runs on this crystal, with any search of magnetic orders. A method with structure_from starts from that ground state, whose runs its time leaves out, and so does one with relaxed_again_from, which then relaxes the crystal by its own method. Runs on elements and free atoms, which many crystals share, are mostly left out too. Machines differ, so like runs' times can differ severalfold. K-points are counted before symmetry."], "measured": [{"quantity": "volume", "value": 13.94, "conditions": "at an unlisted temperature", "source": "Acta Chemica Scandinavica 20, 2381, 1966; COD 9017376"}, {"quantity": "a", "value": 6.496, "conditions": "at an unlisted temperature", "source": "Acta Chemica Scandinavica 20, 2381, 1966; COD 9017376"}, {"quantity": "c", "value": 3.433, "conditions": "at an unlisted temperature", "source": "Acta Chemica Scandinavica 20, 2381, 1966; COD 9017376"}], "calculated": {"learned potentials": [{"method": "MACE-MPA-0 (a learned potential that was trained on PBE), at its own relaxed structure and not DFT's", "program": "UPET 0.3.1; MACE 0.3.16; ASE 3.30", "calculation": "a look by learned potentials", "values": {"volume": 14.46}, "minus_measured": {"volume": 0.52}, "vCPU_hours": 0.63, "longest_run": "The learned potentials MACE-MPA-0, PET-MAD, PET-OMat and PET-OMATPES, relaxation in each (43 atoms): 58 s on 4 vCPUs (AMD EPYC)", "time_is_shared_with": ["PET-MAD", "PET-OMATPES", "PET-OMat"]}, {"method": "PET-MAD (a learned potential that was trained on r²SCAN), at its own relaxed structure and not DFT's", "program": "UPET 0.3.1; MACE 0.3.16; ASE 3.30", "calculation": "a look by learned potentials", "values": {"volume": 14.14}, "minus_measured": {"volume": 0.2}, "vCPU_hours": 0.63, "longest_run": "The learned potentials MACE-MPA-0, PET-MAD, PET-OMat and PET-OMATPES, relaxation in each (43 atoms): 58 s on 4 vCPUs (AMD EPYC)", "time_is_shared_with": ["PET-OMATPES", "PET-OMat", "MACE-MPA-0"]}, {"method": "PET-OMat (a learned potential that was trained on PBE), at its own relaxed structure and not DFT's", "program": "UPET 0.3.1; MACE 0.3.16; ASE 3.30", "calculation": "a look by learned potentials", "values": {"volume": 14.41}, "minus_measured": {"volume": 0.47}, "vCPU_hours": 0.63, "longest_run": "The learned potentials MACE-MPA-0, PET-MAD, PET-OMat and PET-OMATPES, relaxation in each (43 atoms): 58 s on 4 vCPUs (AMD EPYC)", "time_is_shared_with": ["PET-MAD", "PET-OMATPES", "MACE-MPA-0"]}, {"method": "PET-OMATPES (a learned potential that was trained on r²SCAN), at its own relaxed structure and not DFT's", "program": "UPET 0.3.1; MACE 0.3.16; ASE 3.30", "calculation": "a look by learned potentials", "values": {"volume": 14.15}, "minus_measured": {"volume": 0.21}, "vCPU_hours": 0.63, "longest_run": "The learned potentials MACE-MPA-0, PET-MAD, PET-OMat and PET-OMATPES, relaxation in each (43 atoms): 58 s on 4 vCPUs (AMD EPYC)", "time_is_shared_with": ["PET-MAD", "PET-OMat", "MACE-MPA-0"]}], "the local density approximation": [{"method": "LDA", "program": "our DFT code", "values": {"volume": 13.56, "a": 6.408, "c": 3.431}, "minus_measured": {"volume": -0.38, "a": -0.088, "c": -0.002}, "volume_above_measured_percent": -2.7, "magnetic_order": "none", "vCPU_hours": 0.24, "longest_run": "Our DFT code, LDA relaxation (9 atoms, 896 k-points, 6 steps): 94 s on 4 vCPUs (Intel Xeon)"}], "GGAs": [{"method": "AM05", "program": "VASP 6.6.1", "values": {"volume": 13.81, "a": 6.433, "c": 3.467}, "minus_measured": {"volume": -0.13, "a": -0.063, "c": 0.034}, "volume_above_measured_percent": -1.0, "magnetic_order": "none"}, {"method": "BLYP", "program": "our DFT code", "values": {"volume": 15.32, "a": 6.6, "c": 3.655}, "minus_measured": {"volume": 1.38, "a": 0.104, "c": 0.222}, "volume_above_measured_percent": 9.9, "magnetic_order": "none", "vCPU_hours": 0.17, "longest_run": "Our DFT code, BLYP relaxation (9 atoms, 396 k-points, 9 steps): 61 s on 4 vCPUs (AMD EPYC)"}, {"method": "PBE", "program": "VASP 6.6.1", "values": {"volume": 14.43, "a": 6.519, "c": 3.529}, "minus_measured": {"volume": 0.49, "a": 0.023, "c": 0.096}, "volume_above_measured_percent": 3.5, "magnetic_order": "none"}, {"method": "PBE", "program": "our DFT code", "values": {"volume": 14.43, "a": 6.519, "c": 3.528}, "minus_measured": {"volume": 0.49, "a": 0.023, "c": 0.095}, "volume_above_measured_percent": 3.5, "magnetic_order": "none", "vCPU_hours": 0.18, "longest_run": "Our DFT code, PBE relaxation (9 atoms, 396 k-points, 7 steps): 51 s on 4 vCPUs (AMD EPYC)"}, {"method": "PBEsol", "program": "our DFT code", "values": {"volume": 13.87, "a": 6.461, "c": 3.453}, "minus_measured": {"volume": -0.07, "a": -0.035, "c": 0.02}, "volume_above_measured_percent": -0.5, "magnetic_order": "none", "vCPU_hours": 0.3, "longest_run": "Our DFT code, PBEsol relaxation (9 atoms, 896 k-points, 6 steps): 91 s on 4 vCPUs (Intel Xeon)"}, {"method": "PBEsol", "program": "VASP 6.6.1", "values": {"volume": 13.89, "a": 6.453, "c": 3.467}, "minus_measured": {"volume": -0.05, "a": -0.043, "c": 0.034}, "volume_above_measured_percent": -0.4, "magnetic_order": "none"}, {"method": "revPBE", "program": "our DFT code", "values": {"volume": 14.64, "a": 6.548, "c": 3.549}, "minus_measured": {"volume": 0.7, "a": 0.052, "c": 0.116}, "volume_above_measured_percent": 5.0, "magnetic_order": "none", "vCPU_hours": 0.18, "longest_run": "Our DFT code, revPBE single point with band energies (9 atoms, 396 k-points, bands at 158 k-points): 53 s on 4 vCPUs (Intel Xeon)"}, {"method": "RPBE", "program": "our DFT code", "values": {"volume": 14.73, "a": 6.559, "c": 3.557}, "minus_measured": {"volume": 0.79, "a": 0.063, "c": 0.124}, "volume_above_measured_percent": 5.7, "magnetic_order": "none", "vCPU_hours": 0.19, "longest_run": "Our DFT code, RPBE relaxation (9 atoms, 396 k-points, 6 steps): 79 s on 4 vCPUs (Intel Xeon)"}], "GGAs with dispersion forces": [{"method": "BEEF-vdW", "program": "VASP 6.6.1", "values": {"volume": 14.64, "a": 6.553, "c": 3.542}, "minus_measured": {"volume": 0.7, "a": 0.057, "c": 0.109}, "volume_above_measured_percent": 5.0, "magnetic_order": "none"}, {"method": "optB86b-vdW", "program": "VASP 6.6.1", "values": {"volume": 14.2, "a": 6.488, "c": 3.505}, "minus_measured": {"volume": 0.26, "a": -0.008, "c": 0.072}, "volume_above_measured_percent": 1.9, "magnetic_order": "none"}, {"method": "optB88-vdW", "program": "VASP 6.6.1", "values": {"volume": 14.51, "a": 6.527, "c": 3.54}, "minus_measured": {"volume": 0.57, "a": 0.031, "c": 0.107}, "volume_above_measured_percent": 4.1, "magnetic_order": "none"}, {"method": "PBE+D3", "program": "our DFT code", "values": {"volume": 13.89, "a": 6.473, "c": 3.444}, "minus_measured": {"volume": -0.05, "a": -0.023, "c": 0.011}, "volume_above_measured_percent": -0.4, "magnetic_order": "none", "vCPU_hours": 0.34, "longest_run": "Our DFT code, PBE+D3 relaxation (9 atoms, 396 k-points, 8 steps): 1.7 min on 4 vCPUs (Intel Xeon)"}, {"method": "rev-vdW-DF2", "program": "VASP 6.6.1", "values": {"volume": 14.24, "a": 6.489, "c": 3.514}, "minus_measured": {"volume": 0.3, "a": -0.007, "c": 0.081}, "volume_above_measured_percent": 2.1, "magnetic_order": "none"}, {"method": "revPBE+D3", "program": "our DFT code", "values": {"volume": 13.6, "a": 6.45, "c": 3.396}, "minus_measured": {"volume": -0.34, "a": -0.046, "c": -0.037}, "volume_above_measured_percent": -2.5, "magnetic_order": "none", "vCPU_hours": 0.25, "longest_run": "Our DFT code, revPBE+D3 relaxation (9 atoms, 396 k-points, 6 steps): 82 s on 4 vCPUs (Intel Xeon)"}, {"method": "rVV10", "program": "VASP 6.6.1", "values": {"volume": 14.76, "a": 6.568, "c": 3.556}, "minus_measured": {"volume": 0.82, "a": 0.072, "c": 0.123}, "volume_above_measured_percent": 5.9, "magnetic_order": "none"}, {"method": "vdW-DF-cx", "program": "VASP 6.6.1", "values": {"volume": 14.01, "a": 6.476, "c": 3.471}, "minus_measured": {"volume": 0.07, "a": -0.02, "c": 0.038}, "volume_above_measured_percent": 0.5, "magnetic_order": "none"}, {"method": "vdW-DF2", "program": "VASP 6.6.1", "values": {"volume": 15.85, "a": 6.671, "c": 3.701}, "minus_measured": {"volume": 1.91, "a": 0.175, "c": 0.268}, "volume_above_measured_percent": 13.7, "magnetic_order": "none"}, {"method": "vdW-DF3-opt2", "program": "VASP 6.6.1", "values": {"volume": 14.19, "a": 6.483, "c": 3.509}, "minus_measured": {"volume": 0.25, "a": -0.013, "c": 0.076}, "volume_above_measured_percent": 1.8, "magnetic_order": "none"}], "meta-GGAs": [{"method": "LAK", "program": "VASP 6.6.1", "values": {"volume": 14.77, "a": 6.559, "c": 3.569}, "minus_measured": {"volume": 0.83, "a": 0.063, "c": 0.136}, "volume_above_measured_percent": 6.0, "magnetic_order": "none"}, {"method": "MS2", "program": "VASP 6.6.1", "values": {"volume": 13.89, "a": 6.463, "c": 3.455}, "minus_measured": {"volume": -0.05, "a": -0.033, "c": 0.022}, "volume_above_measured_percent": -0.4, "magnetic_order": "none"}, {"method": "OFR2", "program": "VASP 6.6.1", "values": {"volume": 13.97, "a": 6.436, "c": 3.504}, "minus_measured": {"volume": 0.03, "a": -0.06, "c": 0.071}, "volume_above_measured_percent": 0.2, "magnetic_order": "none"}, {"method": "revTPSS", "program": "VASP 6.6.1", "values": {"volume": 13.84, "a": 6.499, "c": 3.406}, "minus_measured": {"volume": -0.1, "a": 0.003, "c": -0.027}, "volume_above_measured_percent": -0.7, "magnetic_order": "none"}, {"method": "r²SCAN", "program": "our DFT code", "values": {"volume": 14.11, "a": 6.464, "c": 3.509}, "minus_measured": {"volume": 0.17, "a": -0.032, "c": 0.076}, "volume_above_measured_percent": 1.2, "magnetic_order": "none", "vCPU_hours": 0.34, "longest_run": "Our DFT code, r²SCAN relaxation (9 atoms, 396 k-points, 5 steps): 95 s on 4 vCPUs (Intel Xeon)"}, {"method": "r²SCAN", "program": "VASP 6.6.1", "values": {"volume": 14.13, "a": 6.46, "c": 3.518}, "minus_measured": {"volume": 0.19, "a": -0.036, "c": 0.085}, "volume_above_measured_percent": 1.3, "magnetic_order": "none"}, {"method": "r²SCAN", "program": "ABINIT 10.8.3", "values": {"volume": 14.2, "a": 6.472, "c": 3.522}, "minus_measured": {"volume": 0.26, "a": -0.024, "c": 0.089}, "volume_above_measured_percent": 1.8, "magnetic_order": "none"}, {"method": "r²SCAN+D3", "program": "our DFT code", "values": {"volume": 13.87, "a": 6.446, "c": 3.468}, "minus_measured": {"volume": -0.07, "a": -0.05, "c": 0.035}, "volume_above_measured_percent": -0.5, "magnetic_order": "none", "vCPU_hours": 0.48, "longest_run": "Our DFT code, r²SCAN+D3 single point (9 atoms, 360 k-points, spin-polarised, light settings): 76 s on 4 vCPUs (Intel Xeon)"}, {"method": "r²SCAN+D4", "program": "our DFT code", "values": {"volume": 13.98, "a": 6.45, "c": 3.492}, "minus_measured": {"volume": 0.04, "a": -0.046, "c": 0.059}, "volume_above_measured_percent": 0.3, "magnetic_order": "none", "vCPU_hours": 0.21, "longest_run": "Our DFT code, r²SCAN+D4 relaxation (9 atoms, 396 k-points, 4 steps): 47 s on 4 vCPUs (AMD EPYC)"}, {"method": "r²SCAN+rVV10", "program": "our DFT code", "values": {"volume": 13.97, "a": 6.45, "c": 3.49}, "minus_measured": {"volume": 0.03, "a": -0.046, "c": 0.057}, "volume_above_measured_percent": 0.2, "magnetic_order": "none", "vCPU_hours": 0.3, "longest_run": "Our DFT code, r²SCAN+rVV10 single point (9 atoms, 360 k-points, spin-polarised, light settings): 49 s on 4 vCPUs (AMD EPYC)"}, {"method": "r²SCAN-L", "program": "VASP 6.6.1", "values": {"volume": 14.41, "a": 6.501, "c": 3.543}, "minus_measured": {"volume": 0.47, "a": 0.005, "c": 0.11}, "volume_above_measured_percent": 3.4, "magnetic_order": "none"}, {"method": "SCAN", "program": "VASP 6.6.1", "values": {"volume": 13.85, "a": 6.419, "c": 3.493}, "minus_measured": {"volume": -0.09, "a": -0.077, "c": 0.06}, "volume_above_measured_percent": -0.7, "magnetic_order": "none"}], "hybrid functionals": [{"method": "B3LYP", "program": "our DFT code", "values": {"volume": 14.75, "a": 6.525, "c": 3.6}, "minus_measured": {"volume": 0.81, "a": 0.029, "c": 0.167}, "volume_above_measured_percent": 5.8, "magnetic_order": "none", "vCPU_hours": 1.8, "longest_run": "Our DFT code, B3LYP relaxation (9 atoms, 112 k-points, 7 steps): 2.5 min on 16 vCPUs (AMD EPYC)"}, {"method": "HSE06", "program": "our DFT code", "values": {"volume": 13.99, "a": 6.446, "c": 3.5}, "minus_measured": {"volume": 0.05, "a": -0.05, "c": 0.067}, "volume_above_measured_percent": 0.4, "magnetic_order": "none", "vCPU_hours": 1.4, "longest_run": "Our DFT code, r²SCAN relaxation (9 atoms, 396 k-points, 5 steps): 95 s on 4 vCPUs (Intel Xeon)"}, {"method": "HSE06", "program": "VASP 6.6.1", "values": {"volume": 13.98, "a": 6.439, "c": 3.503}, "minus_measured": {"volume": 0.04, "a": -0.057, "c": 0.07}, "volume_above_measured_percent": 0.3, "magnetic_order": "ferromagnetic, too faint to trust"}, {"method": "HSE06+D3", "program": "our DFT code", "values": {"volume": 13.38, "a": 6.371, "c": 3.426}, "minus_measured": {"volume": -0.56, "a": -0.125, "c": -0.007}, "volume_above_measured_percent": -4.0, "magnetic_order": "none", "vCPU_hours": 1.3, "longest_run": "Our DFT code, HSE06+D3 relaxation (9 atoms, 112 k-points, 5 steps): 98 s on 16 vCPUs (AMD EPYC)"}, {"method": "HSEsol", "program": "our DFT code", "values": {"volume": 13.66, "a": 6.402, "c": 3.465}, "minus_measured": {"volume": -0.28, "a": -0.094, "c": 0.032}, "volume_above_measured_percent": -2.0, "magnetic_order": "none", "vCPU_hours": 2.0, "longest_run": "Our DFT code, HSEsol relaxation (9 atoms, 112 k-points, 5 steps): 3.3 min on 16 vCPUs (Intel Xeon)"}, {"method": "PBE0", "program": "our DFT code", "values": {"volume": 13.99, "a": 6.446, "c": 3.499}, "minus_measured": {"volume": 0.05, "a": -0.05, "c": 0.066}, "volume_above_measured_percent": 0.3, "magnetic_order": "none", "vCPU_hours": 2.1, "longest_run": "Our DFT code, PBE0 relaxation (9 atoms, 112 k-points, 4 steps): 2.3 min on 16 vCPUs (AMD EPYC)"}, {"method": "r²SCAN0", "program": "our DFT code", "values": {"volume": 13.81, "a": 6.415, "c": 3.487}, "minus_measured": {"volume": -0.13, "a": -0.081, "c": 0.054}, "volume_above_measured_percent": -1.0, "magnetic_order": "none", "vCPU_hours": 1.7, "longest_run": "Our DFT code, r²SCAN0 single point (9 atoms, 112 k-points, spin-polarised): 1.9 min on 16 vCPUs (AMD EPYC)"}, {"method": "r²SCANh", "program": "our DFT code", "values": {"volume": 13.99, "a": 6.439, "c": 3.506}, "minus_measured": {"volume": 0.05, "a": -0.057, "c": 0.073}, "volume_above_measured_percent": 0.3, "magnetic_order": "none", "vCPU_hours": 2.9, "longest_run": "Our DFT code, r²SCANh single point (9 atoms, 112 k-points, spin-polarised): 6.3 min on 16 vCPUs (AMD EPYC)"}]}}